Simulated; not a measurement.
{"formula": "CdO", "space_group": "Fm-3m", "property": "formation and cohesive energy", "units": {"formation energy": "eV per atom", "cohesive energy": "eV per atom"}, "notes": ["A measured enthalpy of formation is usually for about 298 K, and from the elements in their standard states. It includes zero-point motion and the heat that the compound and its elements take up from 0 K, which a calculated formation energy leaves out.", "The measured volume is a single paper's, mostly at room temperature, and other papers' can differ from it by 1 or 2%.", "The starting structure is a measured one from the Crystallography Open Database, with 2 atoms in the primitive cell.", "A method without structure_from relaxed the crystal itself. Its time sums all of its runs on this crystal, with any search of magnetic orders. A method with structure_from starts from that ground state, whose runs its time leaves out, and so does one with relaxed_again_from, which then relaxes the crystal by its own method. Runs on elements and free atoms, which many crystals share, are mostly left out too. Machines differ, so like runs' times can differ severalfold. K-points are counted before symmetry."], "measured": [{"quantity": "enthalpy of formation", "value": -1.339, "conditions": "at room temperature, taken here to be of the form with space group Fm-3m", "source": "quoted by Friedrich et al., arXiv:1811.08952, 2018"}, {"quantity": "cohesive energy", "value": 3.21, "conditions": "as an enthalpy, which we made from the first enthalpy of formation above and the elements' measured enthalpies of atomisation at 298 K", "source": "for the elements, Cox et al., CODATA Key Values for Thermodynamics, 1989", "remark": "Vibrations, and the free atoms' spin–orbit coupling, usually put such a value below the cohesive energy that is calculated without them, most of all with light or with heavy elements."}], "calculated": {"learned potentials": [{"method": "MACE-MPA-0 (a learned potential that was trained on PBE), at its own relaxed structure and not DFT's", "program": "UPET 0.3.1; MACE 0.3.16; ASE 3.30", "values": {"formation energy": -0.979}, "minus_measured": {"formation energy": 0.36}, "vCPU_hours": 0.25, "longest_run": "The learned potentials MACE-MPA-0, PET-MAD, PET-OMat and PET-OMATPES, relaxation in each (8 atoms): 48 s on 4 vCPUs (AMD EPYC)", "time_is_shared_with": ["PET-MAD", "PET-OMATPES", "PET-OMat"]}, {"method": "PET-MAD (a learned potential that was trained on r²SCAN), at its own relaxed structure and not DFT's", "program": "UPET 0.3.1; MACE 0.3.16; ASE 3.30", "values": {"formation energy": -1.275}, "minus_measured": {"formation energy": 0.064}, "vCPU_hours": 0.25, "longest_run": "The learned potentials MACE-MPA-0, PET-MAD, PET-OMat and PET-OMATPES, relaxation in each (8 atoms): 48 s on 4 vCPUs (AMD EPYC)", "time_is_shared_with": ["PET-OMATPES", "PET-OMat", "MACE-MPA-0"]}, {"method": "PET-OMat (a learned potential that was trained on PBE), at its own relaxed structure and not DFT's", "program": "UPET 0.3.1; MACE 0.3.16; ASE 3.30", "values": {"formation energy": -1.013}, "minus_measured": {"formation energy": 0.326}, "vCPU_hours": 0.25, "longest_run": "The learned potentials MACE-MPA-0, PET-MAD, PET-OMat and PET-OMATPES, relaxation in each (8 atoms): 48 s on 4 vCPUs (AMD EPYC)", "time_is_shared_with": ["PET-MAD", "PET-OMATPES", "MACE-MPA-0"]}, {"method": "PET-OMATPES (a learned potential that was trained on r²SCAN), at its own relaxed structure and not DFT's", "program": "UPET 0.3.1; MACE 0.3.16; ASE 3.30", "values": {"formation energy": -1.225}, "minus_measured": {"formation energy": 0.114}, "vCPU_hours": 0.25, "longest_run": "The learned potentials MACE-MPA-0, PET-MAD, PET-OMat and PET-OMATPES, relaxation in each (8 atoms): 48 s on 4 vCPUs (AMD EPYC)", "time_is_shared_with": ["PET-MAD", "PET-OMat", "MACE-MPA-0"]}], "the local density approximation": [{"method": "LDA", "program": "our DFT code", "notes": ["Its PAW files were made for PBE, and in tests two programs' LDA formation energies typically differed by 0.01 eV per atom, and by 0.02 in oxides."], "values": {"formation energy": -1.249}, "minus_measured": {"formation energy": 0.09}, "volume_above_measured_percent": -3.9, "vCPU_hours": 0.053, "longest_run": "Our DFT code, LDA relaxation (2 atoms, 20×20×20 k-mesh, 4 steps): 17 s on 4 vCPUs (Intel Xeon)"}], "GGAs": [{"method": "BLYP", "program": "our DFT code", "values": {"formation energy": -1.028}, "minus_measured": {"formation energy": 0.311}, "volume_above_measured_percent": 9.0, "vCPU_hours": 0.061, "longest_run": "Our DFT code, BLYP relaxation (2 atoms, 15×15×15 k-mesh, 7 steps): 20 s on 4 vCPUs (Intel Xeon)"}, {"method": "PBE", "program": "VASP 6.6.1", "values": {"formation energy": -1.015}, "minus_measured": {"formation energy": 0.324}, "volume_above_measured_percent": 4.6}, {"method": "PBE", "program": "our DFT code", "values": {"formation energy": -1.009}, "minus_measured": {"formation energy": 0.33}, "volume_above_measured_percent": 4.7, "vCPU_hours": 0.022, "longest_run": "Our DFT code, PBE relaxation (2 atoms, 20×20×20 k-mesh, 4 steps): 6 s on 4 vCPUs (Intel Xeon)"}, {"method": "PBEsol", "program": "our DFT code", "values": {"formation energy": -1.07}, "minus_measured": {"formation energy": 0.269}, "volume_above_measured_percent": -0.4, "vCPU_hours": 0.042, "longest_run": "Our DFT code, PBEsol relaxation (2 atoms, 20×20×20 k-mesh, 3 steps): 13 s on 4 vCPUs (Intel Xeon)"}, {"method": "PBEsol", "program": "VASP 6.6.1", "values": {"formation energy": -1.078}, "minus_measured": {"formation energy": 0.261}, "volume_above_measured_percent": -0.4}, {"method": "revPBE", "program": "our DFT code", "values": {"formation energy": -0.894}, "minus_measured": {"formation energy": 0.445}, "volume_above_measured_percent": 7.3, "vCPU_hours": 0.067, "longest_run": "Our DFT code, revPBE relaxation (2 atoms, 15×15×15 k-mesh, 5 steps): 23 s on 4 vCPUs (Intel Xeon)"}, {"method": "RPBE", "program": "our DFT code", "values": {"formation energy": -0.887}, "minus_measured": {"formation energy": 0.452}, "volume_above_measured_percent": 8.4, "vCPU_hours": 0.037, "longest_run": "Our DFT code, RPBE relaxation (2 atoms, 15×15×15 k-mesh, 5 steps): 8 s on 4 vCPUs (Intel Xeon)"}], "GGAs with dispersion forces": [{"method": "BEEF-vdW", "program": "VASP 6.6.1", "values": {"formation energy": -1.066}, "minus_measured": {"formation energy": 0.273}, "volume_above_measured_percent": 6.4}, {"method": "optB86b-vdW", "program": "VASP 6.6.1", "values": {"formation energy": -1.175}, "minus_measured": {"formation energy": 0.164}, "volume_above_measured_percent": 1.5}, {"method": "optB88-vdW", "program": "VASP 6.6.1", "values": {"formation energy": -1.223}, "minus_measured": {"formation energy": 0.116}, "volume_above_measured_percent": 3.0}, {"method": "PBE+D3", "program": "our DFT code", "values": {"formation energy": -1.075}, "minus_measured": {"formation energy": 0.264}, "volume_above_measured_percent": 2.0, "vCPU_hours": 0.024, "longest_run": "Our DFT code, PBE+D3 relaxation (2 atoms, 20×20×20 k-mesh, 3 steps): 4 s on 4 vCPUs (Intel Xeon)"}, {"method": "rev-vdW-DF2", "program": "VASP 6.6.1", "values": {"formation energy": -1.157}, "minus_measured": {"formation energy": 0.182}, "volume_above_measured_percent": 1.9}, {"method": "revPBE+D3", "program": "our DFT code", "values": {"formation energy": -1.026}, "minus_measured": {"formation energy": 0.313}, "volume_above_measured_percent": 2.0, "vCPU_hours": 0.044, "longest_run": "Our DFT code, revPBE+D3 relaxation (2 atoms, 15×15×15 k-mesh, 4 steps): 10 s on 4 vCPUs (Intel Xeon)"}, {"method": "rVV10", "program": "VASP 6.6.1", "values": {"formation energy": -1.2}, "minus_measured": {"formation energy": 0.139}, "volume_above_measured_percent": 5.6}, {"method": "vdW-DF-cx", "program": "VASP 6.6.1", "values": {"formation energy": -1.132}, "minus_measured": {"formation energy": 0.207}, "volume_above_measured_percent": 0.1}, {"method": "vdW-DF2", "program": "VASP 6.6.1", "values": {"formation energy": -1.198}, "minus_measured": {"formation energy": 0.141}, "volume_above_measured_percent": 11.4}, {"method": "vdW-DF3-opt2", "program": "VASP 6.6.1", "values": {"formation energy": -1.182}, "minus_measured": {"formation energy": 0.157}, "volume_above_measured_percent": 1.3}, {"method": "BEEF-vdW, with its ensemble's spread", "program": "VASP 6.6.1", "relaxed_again_from": "r²SCAN", "uncertainty_of_the_calculation": {"formation energy": 0.22}, "values": {"formation energy": -1.066}, "minus_measured": {"formation energy": 0.273}}], "meta-GGAs": [{"method": "LAK", "program": "VASP 6.6.1", "values": {"formation energy": -1.357}, "minus_measured": {"formation energy": -0.018}, "volume_above_measured_percent": 5.1}, {"method": "MS2", "program": "VASP 6.6.1", "values": {"formation energy": -1.058}, "minus_measured": {"formation energy": 0.281}, "volume_above_measured_percent": -0.1}, {"method": "revTPSS", "program": "VASP 6.6.1", "notes": ["In our tests this functional took one or more elements, which it isn't run on, to energies that seem too low by over 0.1 eV per atom. A compound could do the same."], "values": {"formation energy": -1.067}, "minus_measured": {"formation energy": 0.272}, "volume_above_measured_percent": 0.9}, {"method": "r²SCAN", "program": "our DFT code", "values": {"formation energy": -1.257, "cohesive energy": 3.21}, "minus_measured": {"formation energy": 0.082, "cohesive energy": 0.0}, "volume_above_measured_percent": 0.6, "vCPU_hours": 0.02, "longest_run": "Our DFT code, r²SCAN relaxation (2 atoms, 20×20×20 k-mesh, 3 steps): 5 s on 4 vCPUs (Intel Xeon 6975P-C)"}, {"method": "r²SCAN", "program": "VASP 6.6.1", "values": {"formation energy": -1.257, "cohesive energy": 3.19}, "minus_measured": {"formation energy": 0.082, "cohesive energy": -0.02}, "volume_above_measured_percent": 0.7}, {"method": "r²SCAN", "program": "ABINIT 10.8.3", "notes": ["With this program's PAW files, the formation energies of some oxides, nitrides and fluorides lay 0.04 to 0.07 eV per atom from another program's in tests."], "values": {"formation energy": -1.251}, "minus_measured": {"formation energy": 0.088}, "volume_above_measured_percent": 0.8}, {"method": "r²SCAN+D3", "program": "our DFT code", "values": {"formation energy": -1.291}, "minus_measured": {"formation energy": 0.048}, "volume_above_measured_percent": -0.5, "vCPU_hours": 0.042, "longest_run": "Our DFT code, r²SCAN+D3 relaxation (2 atoms, 9×9×9 k-mesh, 4 steps): 12 s on 4 vCPUs (Intel Xeon)"}, {"method": "r²SCAN+D4", "program": "our DFT code", "values": {"formation energy": -1.304}, "minus_measured": {"formation energy": 0.035}, "volume_above_measured_percent": -0.3, "vCPU_hours": 0.036, "longest_run": "Our DFT code, r²SCAN+D4 relaxation (2 atoms, 9×9×9 k-mesh, 4 steps): 6 s on 4 vCPUs (Intel Xeon)"}, {"method": "r²SCAN+rVV10", "program": "our DFT code", "values": {"formation energy": -1.313, "cohesive energy": 3.4}, "minus_measured": {"formation energy": 0.026, "cohesive energy": 0.19}, "volume_above_measured_percent": -0.6, "vCPU_hours": 0.088, "longest_run": "Our DFT code, r²SCAN+rVV10 relaxation (2 atoms, 20×20×20 k-mesh, 3 steps): 19 s on 4 vCPUs (Intel Xeon)"}, {"method": "SCAN", "program": "VASP 6.6.1", "values": {"formation energy": -1.232}, "minus_measured": {"formation energy": 0.107}, "volume_above_measured_percent": 0.2}], "hybrid functionals": [{"method": "B3LYP", "program": "our DFT code", "values": {"formation energy": -1.103}, "minus_measured": {"formation energy": 0.236}, "volume_above_measured_percent": 4.4, "vCPU_hours": 0.38, "longest_run": "Our DFT code, B3LYP relaxation (2 atoms, 12×12×12 k-mesh, 4 steps): 74 s on 16 vCPUs (Intel Xeon)"}, {"method": "HSE06", "program": "our DFT code", "values": {"formation energy": -1.034}, "minus_measured": {"formation energy": 0.305}, "volume_above_measured_percent": 0.6, "vCPU_hours": 0.17, "longest_run": "Our DFT code, HSE06 relaxation (2 atoms, 12×12×12 k-mesh, 2 steps): 27 s on 16 vCPUs (Intel Xeon)"}, {"method": "HSE06", "program": "VASP 6.6.1", "values": {"formation energy": -1.041}, "minus_measured": {"formation energy": 0.298}, "volume_above_measured_percent": 0.5}, {"method": "HSE06+D3", "program": "our DFT code", "values": {"formation energy": -1.092}, "minus_measured": {"formation energy": 0.247}, "volume_above_measured_percent": -2.3, "vCPU_hours": 0.31, "longest_run": "Our DFT code, HSE06+D3 relaxation (2 atoms, 12×12×12 k-mesh, 4 steps): 41 s on 16 vCPUs (Intel Xeon)"}, {"method": "HSEsol", "program": "our DFT code", "values": {"formation energy": -1.091}, "minus_measured": {"formation energy": 0.248}, "volume_above_measured_percent": -2.6, "vCPU_hours": 0.76, "longest_run": "Our DFT code, HSEsol relaxation (2 atoms, 12×12×12 k-mesh, 4 steps): 2.6 min on 16 vCPUs (Intel Xeon)"}, {"method": "PBE0", "program": "our DFT code", "values": {"formation energy": -1.051}, "minus_measured": {"formation energy": 0.288}, "volume_above_measured_percent": 0.5, "vCPU_hours": 0.3, "longest_run": "Our DFT code, PBE0 relaxation (2 atoms, 12×12×12 k-mesh, 3 steps): 47 s on 16 vCPUs (Intel Xeon)"}, {"method": "r²SCAN0", "program": "our DFT code", "values": {"formation energy": -1.234}, "minus_measured": {"formation energy": 0.105}, "volume_above_measured_percent": -1.4, "vCPU_hours": 0.84, "longest_run": "Our DFT code, r²SCAN0 relaxation (2 atoms, 12×12×12 k-mesh, 4 steps): 3.0 min on 16 vCPUs (Intel Xeon)"}, {"method": "r²SCANh", "program": "our DFT code", "values": {"formation energy": -1.247}, "minus_measured": {"formation energy": 0.092}, "volume_above_measured_percent": -0.2, "vCPU_hours": 0.81, "longest_run": "Our DFT code, r²SCANh relaxation (2 atoms, 12×12×12 k-mesh, 4 steps): 2.9 min on 16 vCPUs (Intel Xeon)"}], "the RPA": [{"method": "RPA", "program": "VASP 6.6.1", "structure_from": "r²SCAN", "uncertainty_of_the_calculation": {"formation energy": 0.03, "cohesive energy": 0.07}, "notes": ["The RPA's orbitals, r²SCAN's and not PBEsol's, were chosen here partly because they matched measured energies and volumes slightly better, in tests that may have included this crystal."], "values": {"formation energy": -1.26, "cohesive energy": 2.99}, "minus_measured": {"formation energy": 0.08, "cohesive energy": -0.22}}], "quantum Monte Carlo and coupled clusters": [{"method": "AFQMC", "program": "Our DFT code; VASP 6.6.1", "structure_from": "r²SCAN", "uncertainty_of_the_calculation": {"cohesive energy": 0.06}, "notes": ["Our DFT code calculated the energy by auxiliary-field quantum Monte Carlo (AFQMC) for the structure that r²SCAN relaxed, in a supercell of 8 atoms at one k-point, with a basis made from PBEsol's orbitals. VASP carried it to the infinite crystal by the random-phase approximation (RPA) on Hartree–Fock orbitals."], "values": {"cohesive energy": 3.22}, "minus_measured": {"cohesive energy": 0.01}}]}, "without_a_value": [{"methods": ["AM05 in VASP"], "why": "It ran, and gave no value of this that we count. Its report says: Elemental O couldn't be calculated in AM05, so there is no formation energy."}, {"methods": ["r²SCAN-L in VASP"], "why": "Our set-up doesn't run it."}, {"methods": ["OFR2 in VASP"], "why": "Our set-up doesn't run it."}, {"methods": ["diffusion Monte Carlo on cohesion, on r²SCAN in our DFT code, using Quantum ESPRESSO 7.5 only for DFT steps"], "why": "It gave no result. The calculation failed on CdO in Fm-3m. It has almost no gap in LDA, whose orbitals this tool takes, and the tool is set up only for a clear one."}]}